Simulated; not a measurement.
{"formula": "CdTe", "space_group": "F-43m", "property": "heat capacity and entropy", "units": {"heat capacity": "J/(K·mol of atoms)"}, "notes": ["A measured heat capacity is at constant pressure, and so tends to lie above one at constant volume. It also includes any share of the spins and of the conduction electrons.", "The starting structure is a measured one from the Crystallography Open Database, with 2 atoms in the primitive cell.", "A method without structure_from relaxed the crystal itself. Its time sums all of its runs on this crystal, with any search of magnetic orders. A method with structure_from starts from that ground state, whose runs its time leaves out, and so does one with relaxed_again_from, which then relaxes the crystal by its own method. Runs on elements and free atoms, which many crystals share, are mostly left out too. Machines differ, so like runs' times can differ severalfold. K-points are counted before symmetry."], "measured": [{"quantity": "heat capacity", "value": 25, "conditions": "at 298 K, from published high-temperature heat capacities", "source": "assessed by Brebrick, Journal of Phase Equilibria and Diffusion, 2010"}], "calculated": {"learned potentials": [{"method": "PET-MAD, harmonic, at constant volume, on a structure that the potential relaxed and DFT didn't, at 298 K", "program": "the learned potential PET-MAD", "relaxed_again_from": "r²SCAN+rVV10", "calculation": "harmonic phonons in a learned potential", "values": {"heat capacity": 24.4}, "minus_measured": {"heat capacity": -0.6}, "vCPU_hours": 0.022, "longest_run": "phonopy, phonon spectrum and thermal properties from given force constants (2 atoms): 1 s on 4 vCPUs (Intel Xeon)"}, {"method": "PET-MAD, quasi-harmonic to first order, at constant pressure, on a structure that the potential relaxed and DFT didn't, at 300 K", "program": "the learned potential PET-MAD", "relaxed_again_from": "r²SCAN+rVV10", "calculation": "quasi-harmonic phonons in a learned potential", "values": {"heat capacity": 24.5}, "minus_measured": {"heat capacity": -0.5}, "vCPU_hours": 0.048, "longest_run": "The learned potential PET-MAD, relaxation, and quasi-harmonic phonons in supercells (2-atom unit cell): 30 s on 4 vCPUs (AMD EPYC)"}, {"method": "PET-OMAD, harmonic, at constant volume, on a structure that the potential relaxed and DFT didn't, at 298 K", "program": "the learned potential PET-OMAD", "relaxed_again_from": "r²SCAN+rVV10", "calculation": "harmonic phonons in a learned potential", "values": {"heat capacity": 24.3}, "minus_measured": {"heat capacity": -0.7}, "vCPU_hours": 0.019, "longest_run": "phonopy, phonon spectrum and thermal properties from given force constants (2 atoms): 2 s on 4 vCPUs (Intel Xeon)"}, {"method": "PET-OMAD, quasi-harmonic to first order, at constant pressure, on a structure that the potential relaxed and DFT didn't, at 300 K", "program": "the learned potential PET-OMAD", "relaxed_again_from": "r²SCAN+rVV10", "calculation": "quasi-harmonic phonons in a learned potential", "values": {"heat capacity": 24.4}, "minus_measured": {"heat capacity": -0.6}, "vCPU_hours": 0.032, "longest_run": "The learned potential PET-OMAD, relaxation, and quasi-harmonic phonons in supercells (2-atom unit cell): 20 s on 4 vCPUs (AMD EPYC)"}, {"method": "PET-OMat, harmonic, at constant volume, on a structure that the potential relaxed and DFT didn't, at 298 K", "program": "the learned potential PET-OMat", "relaxed_again_from": "r²SCAN+rVV10", "calculation": "harmonic phonons in a learned potential", "values": {"heat capacity": 24.4}, "minus_measured": {"heat capacity": -0.6}, "vCPU_hours": 0.017, "longest_run": "phonopy, phonon spectrum and thermal properties from given force constants (2 atoms): 1 s on 4 vCPUs (Intel Xeon)"}], "GGAs": [{"method": "PBEsol, quasi-harmonic to first order, at constant pressure, with the electrons' part, if any, at 300 K, on the crystal relaxed again in that", "program": "The DFT code; the learned potential PET-OMAD; the learned potential PET-MAD; the learned potential PET-OMat", "relaxed_again_from": "r²SCAN+rVV10", "calculation": "quasi-harmonic phonons", "notes": ["Learned potentials only chose its wavevectors and screened its stability."], "values": {"heat capacity": 24.4}, "minus_measured": {"heat capacity": -0.6}, "vCPU_hours": 6.1, "longest_run": "PBEsol single point (12 atoms, 150 k-points): 72 s on 16 vCPUs (Intel Xeon)"}], "meta-GGAs": [{"method": "r²SCAN+rVV10, quasi-harmonic to first order, at constant pressure, with the electrons' part, if any, at 300 K", "program": "The DFT code; the learned potential PET-OMAD; the learned potential PET-MAD; the learned potential PET-OMat", "structure_from": "r²SCAN+rVV10", "calculation": "quasi-harmonic phonons", "notes": ["Learned potentials only chose its wavevectors and screened its stability."], "values": {"heat capacity": 24.4}, "minus_measured": {"heat capacity": -0.6}, "vCPU_hours": 22, "longest_run": "r²SCAN+rVV10 single point (12 atoms, 4×4×4 k-mesh): 5.0 min on 16 vCPUs (Intel Xeon)"}]}, "without_a_value": [{"methods": ["quasi-harmonic phonons in a learned potential (potential: PET-OMat)"], "why": "It ran, and gave no value of this that we count. Its report says: The expansion isn't settled, since some modes change so steeply with strain that the approximation fails by 300 K, as it does near a soft mode or in a very anharmonic crystal."}]}